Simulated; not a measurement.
{"formula": "Zn2MoO4(SeO3)", "space_group": "P2_1", "property": "cell", "units": {"volume": "Å³ per atom", "a": "Å", "b": "Å", "c": "Å", "β": "degrees"}, "notes": ["The measured volume is a single paper's, mostly at room temperature, and other papers' can differ from it by 1 or 2%.", "A calculated cell leaves out zero-point and thermal expansion, unless its method names them.", "The starting structure is a measured one from the Crystallography Open Database, with 22 atoms in the primitive cell.", "The ground states with a U are in PBE+U (U = 4.38 eV on Mo).", "The measured cell has been carried to the calculated one's setting, which needn't be its paper's.", "A method without structure_from relaxed the crystal itself. Its time sums all of its runs on this crystal, with any search of magnetic orders. A method with structure_from starts from that ground state, whose runs its time leaves out, and so does one with relaxed_again_from, which then relaxes the crystal by its own method. Runs on elements and free atoms, which many crystals share, are mostly left out too. Machines differ, so like runs' times can differ severalfold. K-points are counted before symmetry."], "caution": "Some of these results are doubtful; see the notes after them.", "measured": [{"quantity": "volume", "value": 13.87, "conditions": "at 293 K", "source": "Nguyen et al., Inorganic Chemistry, 2011; COD 4325286"}, {"quantity": "a", "value": 5.181, "conditions": "at 293 K", "source": "Nguyen et al., Inorganic Chemistry, 2011; COD 4325286"}, {"quantity": "b", "value": 8.324, "conditions": "at 293 K", "source": "Nguyen et al., Inorganic Chemistry, 2011; COD 4325286"}, {"quantity": "c", "value": 7.154, "conditions": "at 293 K", "source": "Nguyen et al., Inorganic Chemistry, 2011; COD 4325286"}, {"quantity": "β", "value": 98.41, "conditions": "at 293 K", "source": "Nguyen et al., Inorganic Chemistry, 2011; COD 4325286"}], "calculated": {"the local density approximation": [{"method": "LDA", "program": "our DFT code", "values": {"volume": 13.06, "a": 5.077, "b": 8.112, "c": 7.061, "β": 98.81}, "minus_measured": {"volume": -0.81, "a": -0.104, "b": -0.212, "c": -0.093, "β": 0.4}, "volume_above_measured_percent": -5.8, "vCPU_hours": 0.37, "longest_run": "Our DFT code, LDA single point with band energies (22 atoms, 36 k-points, bands at 112 k-points): 38 s on 16 vCPUs (AMD EPYC)"}], "GGAs": [{"method": "AM05", "program": "VASP 6.6.1", "values": {"volume": 14.32, "a": 5.131, "b": 8.516, "c": 7.317, "β": 99.67}, "minus_measured": {"volume": 0.45, "a": -0.05, "b": 0.192, "c": 0.163, "β": 1.26}, "volume_above_measured_percent": 3.3}, {"method": "BLYP", "program": "our DFT code", "caution": "Some of these results are doubtful; see the notes after them.", "values": {"volume": 18.22, "a": 5.427, "b": 9.519, "c": 7.764, "β": 87.75}, "minus_measured": {"volume": 4.35, "a": 0.246, "b": 1.195, "c": 0.61, "β": -10.66}, "volume_above_measured_percent": 31.3, "vCPU_hours": 0.62, "longest_run": "Our DFT code, BLYP relaxation (22 atoms, 36 k-points, 12 steps): 83 s on 16 vCPUs (Intel Xeon)"}, {"method": "PBE", "program": "VASP 6.6.1", "values": {"volume": 15.03, "a": 5.186, "b": 8.709, "c": 7.412, "β": 99}, "minus_measured": {"volume": 1.16, "a": 0.005, "b": 0.385, "c": 0.258, "β": 0.59}, "volume_above_measured_percent": 8.3}, {"method": "PBE", "program": "our DFT code", "values": {"volume": 15.03, "a": 5.185, "b": 8.714, "c": 7.405, "β": 98.86}, "minus_measured": {"volume": 1.16, "a": 0.004, "b": 0.39, "c": 0.251, "β": 0.45}, "volume_above_measured_percent": 8.3, "vCPU_hours": 0.33, "longest_run": "Our DFT code, PBE single point (22 atoms, 120 k-points): 39 s on 4 vCPUs (AMD EPYC)"}, {"method": "PBEsol", "program": "our DFT code", "values": {"volume": 13.89, "a": 5.131, "b": 8.367, "c": 7.216, "β": 99.45}, "minus_measured": {"volume": 0.02, "a": -0.05, "b": 0.043, "c": 0.062, "β": 1.04}, "volume_above_measured_percent": 0.1, "vCPU_hours": 0.29, "longest_run": "Our DFT code, PBEsol single point (22 atoms, 144 k-points): 30 s on 4 vCPUs (AMD EPYC)"}, {"method": "PBEsol", "program": "VASP 6.6.1", "values": {"volume": 13.91, "a": 5.133, "b": 8.373, "c": 7.219, "β": 99.48}, "minus_measured": {"volume": 0.04, "a": -0.048, "b": 0.049, "c": 0.065, "β": 1.07}, "volume_above_measured_percent": 0.3}, {"method": "revPBE", "program": "our DFT code", "caution": "Some of these results are doubtful; see the notes after them.", "values": {"volume": 18.72}, "minus_measured": {"volume": 4.85}, "volume_above_measured_percent": 35.0, "vCPU_hours": 0.34, "longest_run": "Our DFT code, revPBE single point with band energies (22 atoms, 24 k-points, bands at 77 k-points): 28 s on 16 vCPUs (AMD EPYC)"}, {"method": "RPBE", "program": "our DFT code", "caution": "Some of these results are doubtful; see the notes after them.", "values": {"volume": 18.91}, "minus_measured": {"volume": 5.04}, "volume_above_measured_percent": 36.3, "vCPU_hours": 0.35, "longest_run": "Our DFT code, RPBE single point (22 atoms, 96 k-points): 43 s on 4 vCPUs (AMD EPYC)"}], "GGAs with dispersion forces": [{"method": "BEEF-vdW", "program": "VASP 6.6.1", "values": {"volume": 15.49, "a": 5.204, "b": 8.874, "c": 7.446, "β": 97.6}, "minus_measured": {"volume": 1.62, "a": 0.023, "b": 0.55, "c": 0.292, "β": -0.81}, "volume_above_measured_percent": 11.7}, {"method": "optB86b-vdW", "program": "VASP 6.6.1", "values": {"volume": 13.95, "a": 5.162, "b": 8.315, "c": 7.238, "β": 98.85}, "minus_measured": {"volume": 0.08, "a": -0.019, "b": -0.009, "c": 0.084, "β": 0.44}, "volume_above_measured_percent": 0.6}, {"method": "optB88-vdW", "program": "VASP 6.6.1", "values": {"volume": 14.14, "a": 5.175, "b": 8.361, "c": 7.279, "β": 99.03}, "minus_measured": {"volume": 0.27, "a": -0.006, "b": 0.037, "c": 0.125, "β": 0.62}, "volume_above_measured_percent": 1.9}, {"method": "PBE+D3", "program": "our DFT code", "caution": "Some of these results are doubtful; see the notes after them.", "values": {"volume": 14.12, "a": 5.162, "b": 8.381, "c": 7.275, "β": 99.33}, "minus_measured": {"volume": 0.25, "a": -0.019, "b": 0.057, "c": 0.121, "β": 0.92}, "volume_above_measured_percent": 1.8, "vCPU_hours": 0.27, "longest_run": "Our DFT code, PBE+D3 single point (22 atoms, 126 k-points): 41 s on 4 vCPUs (AMD EPYC)"}, {"method": "rev-vdW-DF2", "program": "VASP 6.6.1", "values": {"volume": 14.07, "a": 5.164, "b": 8.357, "c": 7.262, "β": 99.07}, "minus_measured": {"volume": 0.2, "a": -0.017, "b": 0.033, "c": 0.108, "β": 0.66}, "volume_above_measured_percent": 1.4}, {"method": "revPBE+D3", "program": "our DFT code", "caution": "Some of these results are doubtful; see the notes after them.", "values": {"volume": 14.04, "a": 5.173, "b": 8.318, "c": 7.267, "β": 98.92}, "minus_measured": {"volume": 0.17, "a": -0.008, "b": -0.006, "c": 0.113, "β": 0.51}, "volume_above_measured_percent": 1.2, "vCPU_hours": 0.2, "longest_run": "Our DFT code, revPBE+D3 single point (22 atoms, 126 k-points): 29 s on 4 vCPUs (AMD EPYC)"}, {"method": "rVV10", "program": "VASP 6.6.1", "values": {"volume": 14.33, "a": 5.208, "b": 8.406, "c": 7.29, "β": 98.96}, "minus_measured": {"volume": 0.46, "a": 0.027, "b": 0.082, "c": 0.136, "β": 0.55}, "volume_above_measured_percent": 3.3}, {"method": "vdW-DF-cx", "program": "VASP 6.6.1", "values": {"volume": 13.83, "a": 5.151, "b": 8.298, "c": 7.203, "β": 98.78}, "minus_measured": {"volume": -0.04, "a": -0.03, "b": -0.026, "c": 0.049, "β": 0.37}, "volume_above_measured_percent": -0.3}, {"method": "vdW-DF2", "program": "VASP 6.6.1", "values": {"volume": 15.3, "a": 5.256, "b": 8.665, "c": 7.493, "β": 99.52}, "minus_measured": {"volume": 1.43, "a": 0.075, "b": 0.341, "c": 0.339, "β": 1.11}, "volume_above_measured_percent": 10.3}, {"method": "vdW-DF3-opt2", "program": "VASP 6.6.1", "values": {"volume": 13.93, "a": 5.157, "b": 8.309, "c": 7.242, "β": 99.02}, "minus_measured": {"volume": 0.06, "a": -0.024, "b": -0.015, "c": 0.088, "β": 0.61}, "volume_above_measured_percent": 0.4}], "meta-GGAs": [{"method": "LAK", "program": "VASP 6.6.1", "values": {"volume": 14.21, "a": 5.181, "b": 8.37, "c": 7.287, "β": 98.5}, "minus_measured": {"volume": 0.34, "a": 0.0, "b": 0.046, "c": 0.133, "β": 0.09}, "volume_above_measured_percent": 2.4}, {"method": "MS2", "program": "VASP 6.6.1", "values": {"volume": 13.91, "a": 5.13, "b": 8.354, "c": 7.223, "β": 98.56}, "minus_measured": {"volume": 0.04, "a": -0.051, "b": 0.03, "c": 0.069, "β": 0.15}, "volume_above_measured_percent": 0.3}, {"method": "revTPSS", "program": "VASP 6.6.1", "values": {"volume": 14.12, "a": 5.21, "b": 8.506, "c": 7.086, "β": 98.31}, "minus_measured": {"volume": 0.25, "a": 0.029, "b": 0.182, "c": -0.068, "β": -0.1}, "volume_above_measured_percent": 1.8}, {"method": "r²SCAN", "program": "our DFT code", "values": {"volume": 13.91, "a": 5.146, "b": 8.321, "c": 7.228, "β": 98.66}, "minus_measured": {"volume": 0.04, "a": -0.035, "b": -0.003, "c": 0.074, "β": 0.25}, "volume_above_measured_percent": 0.3, "vCPU_hours": 0.38, "longest_run": "Our DFT code, r²SCAN single point with band energies (22 atoms, 36 k-points, bands at 94 k-points): 38 s on 16 vCPUs (Intel Xeon)"}, {"method": "r²SCAN", "program": "VASP 6.6.1", "values": {"volume": 13.93, "a": 5.151, "b": 8.328, "c": 7.225, "β": 98.64}, "minus_measured": {"volume": 0.06, "a": -0.03, "b": 0.004, "c": 0.071, "β": 0.23}, "volume_above_measured_percent": 0.4}, {"method": "r²SCAN+D3", "program": "our DFT code", "caution": "Some of these results are doubtful; see the notes after them.", "values": {"volume": 13.59, "a": 5.141, "b": 8.206, "c": 7.166, "β": 98.38}, "minus_measured": {"volume": -0.28, "a": -0.04, "b": -0.118, "c": 0.012, "β": -0.03}, "volume_above_measured_percent": -2.0, "vCPU_hours": 0.29, "longest_run": "Our DFT code, r²SCAN+D3 single point (22 atoms, 36 k-points, spin-polarised): 33 s on 4 vCPUs (AMD EPYC)"}, {"method": "r²SCAN+D4", "program": "our DFT code", "values": {"volume": 13.63, "a": 5.141, "b": 8.22, "c": 7.175, "β": 98.44}, "minus_measured": {"volume": -0.24, "a": -0.04, "b": -0.104, "c": 0.021, "β": 0.03}, "volume_above_measured_percent": -1.7, "vCPU_hours": 0.25, "longest_run": "Our DFT code, r²SCAN+D4 single point (22 atoms, 36 k-points, spin-polarised): 32 s on 4 vCPUs (AMD EPYC)"}, {"method": "r²SCAN+rVV10", "program": "our DFT code", "values": {"volume": 13.5, "a": 5.142, "b": 8.162, "c": 7.146, "β": 98.09}, "minus_measured": {"volume": -0.37, "a": -0.039, "b": -0.162, "c": -0.008, "β": -0.32}, "volume_above_measured_percent": -2.7, "vCPU_hours": 0.41, "longest_run": "Our DFT code, r²SCAN+rVV10 relaxation (22 atoms, 36 k-points, 7 steps): 34 s on 16 vCPUs (AMD EPYC)"}, {"method": "SCAN", "program": "VASP 6.6.1", "values": {"volume": 13.77, "a": 5.138, "b": 8.274, "c": 7.211, "β": 98.71}, "minus_measured": {"volume": -0.1, "a": -0.043, "b": -0.05, "c": 0.057, "β": 0.3}, "volume_above_measured_percent": -0.7}], "functionals with a Hubbard U": [{"method": "PBE+U", "program": "our DFT code", "values": {"volume": 15.14, "a": 5.188, "b": 8.765, "c": 7.403, "β": 98.4}, "minus_measured": {"volume": 1.27, "a": 0.007, "b": 0.441, "c": 0.249, "β": -0.01}, "volume_above_measured_percent": 9.1, "vCPU_hours": 0.51, "longest_run": "Our DFT code, PBE+U single point (22 atoms, 120 k-points): 50 s on 4 vCPUs (AMD EPYC)"}], "hybrid functionals": [{"method": "B3LYP", "program": "our DFT code", "caution": "Some of these results are doubtful; see the notes after them.", "values": {"volume": 16.47, "a": 5.297, "b": 9.262, "c": 7.389, "β": 92.2}, "minus_measured": {"volume": 2.6, "a": 0.116, "b": 0.938, "c": 0.235, "β": -6.21}, "volume_above_measured_percent": 18.7, "vCPU_hours": 1.3, "longest_run": "Our DFT code, B3LYP relaxation (22 atoms, 12 k-points, 13 steps): 2.8 min on 16 vCPUs (AMD EPYC)"}, {"method": "HSE06", "program": "our DFT code", "values": {"volume": 14.42, "a": 5.144, "b": 8.519, "c": 7.332, "β": 99.19}, "minus_measured": {"volume": 0.55, "a": -0.037, "b": 0.195, "c": 0.178, "β": 0.78}, "volume_above_measured_percent": 3.9, "vCPU_hours": 1.0, "longest_run": "Our DFT code, HSE06 relaxation (22 atoms, 12 k-points, 8 steps): 64 s on 16 vCPUs (AMD EPYC)"}, {"method": "HSE06", "program": "VASP 6.6.1", "values": {"volume": 14.46, "a": 5.148, "b": 8.523, "c": 7.344, "β": 99.25}, "minus_measured": {"volume": 0.59, "a": -0.033, "b": 0.199, "c": 0.19, "β": 0.84}, "volume_above_measured_percent": 4.2}, {"method": "HSE06+D3", "program": "our DFT code", "caution": "Some of these results are doubtful; see the notes after them.", "values": {"volume": 13.63, "a": 5.122, "b": 8.246, "c": 7.186, "β": 99.02}, "minus_measured": {"volume": -0.24, "a": -0.059, "b": -0.078, "c": 0.032, "β": 0.61}, "volume_above_measured_percent": -1.8, "vCPU_hours": 1.4, "longest_run": "Our DFT code, HSE06+D3 relaxation (22 atoms, 12 k-points, 7 steps): 2.3 min on 16 vCPUs (Intel Xeon)"}, {"method": "HSEsol", "program": "our DFT code", "values": {"volume": 13.68, "a": 5.108, "b": 8.306, "c": 7.189, "β": 99.28}, "minus_measured": {"volume": -0.19, "a": -0.073, "b": -0.018, "c": 0.035, "β": 0.87}, "volume_above_measured_percent": -1.4, "vCPU_hours": 2.2, "longest_run": "Our DFT code, HSEsol relaxation (22 atoms, 12 k-points, 7 steps): 5.8 min on 16 vCPUs (AMD EPYC)"}, {"method": "PBE0", "program": "our DFT code", "values": {"volume": 14.37, "a": 5.144, "b": 8.505, "c": 7.323, "β": 99.19}, "minus_measured": {"volume": 0.5, "a": -0.037, "b": 0.181, "c": 0.169, "β": 0.78}, "volume_above_measured_percent": 3.6, "vCPU_hours": 0.74, "longest_run": "Our DFT code, PBE0 relaxation (22 atoms, 12 k-points, 9 steps): 55 s on 16 vCPUs (AMD EPYC)"}, {"method": "r²SCAN0", "program": "our DFT code", "values": {"volume": 13.74, "a": 5.127, "b": 8.282, "c": 7.204, "β": 98.76}, "minus_measured": {"volume": -0.13, "a": -0.054, "b": -0.042, "c": 0.05, "β": 0.35}, "volume_above_measured_percent": -0.9, "vCPU_hours": 0.98, "longest_run": "Our DFT code, r²SCAN single point (22 atoms, 144 k-points): 67 s on 16 vCPUs (Intel Xeon)"}, {"method": "r²SCANh", "program": "our DFT code", "values": {"volume": 13.84, "a": 5.138, "b": 8.302, "c": 7.223, "β": 98.71}, "minus_measured": {"volume": -0.03, "a": -0.043, "b": -0.022, "c": 0.069, "β": 0.3}, "volume_above_measured_percent": -0.2, "vCPU_hours": 0.65, "longest_run": "Our DFT code, r²SCANh single point with band energies (22 atoms, 20 k-points, bands at 2 k-points): 36 s on 16 vCPUs (Intel Xeon)"}]}, "without_a_value": [{"methods": ["r²SCAN in ABINIT"]}, {"methods": ["r²SCAN-L in VASP"], "why": "Our set-up doesn't run it."}, {"methods": ["OFR2 in VASP"], "why": "Our set-up doesn't run it."}], "notes_on_the_results": {"notes_on_several_methods": [{"methods": ["BLYP", "revPBE", "RPBE", "B3LYP"], "note": "Its relaxation moved far from the starting structure, so its bonding may differ from the real crystal's."}, {"methods": ["PBE+D3", "revPBE+D3", "r²SCAN+D3", "HSE06+D3"], "note": "D3's coefficients change steeply with this crystal's size, which may have given it a false cell, energy, modulus or magnetic order."}]}}